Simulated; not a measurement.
{"formula": "CsBiGeS4", "space_group": "P2_1/c", "property": "cell", "units": {"volume": "Å³ per atom", "a": "Å", "b": "Å", "c": "Å", "β": "degrees"}, "notes": ["The measured volume is a single paper's, mostly at room temperature, and other papers' can differ from it by 1 or 2%.", "A calculated cell leaves out zero-point and thermal expansion, unless its method names them.", "The starting structure is a measured one from the Crystallography Open Database, with 28 atoms in the primitive cell.", "The measured cell has been carried to the calculated one's setting, which needn't be its paper's.", "A method without structure_from relaxed the crystal itself. Its time sums all of its runs on this crystal, with any search of magnetic orders. A method with structure_from starts from that ground state, whose runs its time leaves out, and so does one with relaxed_again_from, which then relaxes the crystal by its own method. Runs on elements and free atoms, which many crystals share, are mostly left out too. Machines differ, so like runs' times can differ severalfold. K-points are counted before symmetry."], "measured": [{"quantity": "volume", "value": 28.72, "conditions": "at 153 K", "source": "Yao et al., Inorganic Chemistry, 2002; COD 4319065"}, {"quantity": "a", "value": 6.547, "conditions": "at 153 K", "source": "Yao et al., Inorganic Chemistry, 2002; COD 4319065"}, {"quantity": "b", "value": 6.928, "conditions": "at 153 K", "source": "Yao et al., Inorganic Chemistry, 2002; COD 4319065"}, {"quantity": "c", "value": 18.888, "conditions": "at 153 K", "source": "Yao et al., Inorganic Chemistry, 2002; COD 4319065"}, {"quantity": "β", "value": 110.17, "conditions": "at 153 K", "source": "Yao et al., Inorganic Chemistry, 2002; COD 4319065"}], "calculated": {"the local density approximation": [{"method": "LDA", "program": "our DFT code", "values": {"volume": 26.66, "a": 6.47, "b": 6.682, "c": 18.707, "β": 112.63}, "minus_measured": {"volume": -2.06, "a": -0.077, "b": -0.246, "c": -0.181, "β": 2.46}, "volume_above_measured_percent": -7.2, "vCPU_hours": 0.36, "longest_run": "Our DFT code, LDA single point (28 atoms, 12 k-points, spin-polarised): 40 s on 4 vCPUs (Intel Xeon)"}], "GGAs": [{"method": "AM05", "program": "VASP 6.6.1", "values": {"volume": 29.23, "a": 6.62, "b": 6.885, "c": 19.453, "β": 112.63}, "minus_measured": {"volume": 0.51, "a": 0.073, "b": -0.043, "c": 0.565, "β": 2.46}, "volume_above_measured_percent": 1.8}, {"method": "BLYP", "program": "our DFT code", "values": {"volume": 35.44, "a": 7.036, "b": 7.582, "c": 20.29, "β": 113.54}, "minus_measured": {"volume": 6.72, "a": 0.489, "b": 0.654, "c": 1.402, "β": 3.37}, "volume_above_measured_percent": 23.4, "vCPU_hours": 0.62, "longest_run": "Our DFT code, BLYP single point (28 atoms, 12 k-points, spin-polarised): 41 s on 4 vCPUs (Intel Xeon)"}, {"method": "PBE", "program": "VASP 6.6.1", "values": {"volume": 30.79, "a": 6.747, "b": 7.038, "c": 19.66, "β": 112.56}, "minus_measured": {"volume": 2.07, "a": 0.2, "b": 0.11, "c": 0.772, "β": 2.39}, "volume_above_measured_percent": 7.2}, {"method": "PBE", "program": "our DFT code", "values": {"volume": 30.73, "a": 6.744, "b": 7.028, "c": 19.663, "β": 112.59}, "minus_measured": {"volume": 2.01, "a": 0.197, "b": 0.1, "c": 0.775, "β": 2.42}, "volume_above_measured_percent": 7.0, "vCPU_hours": 0.42, "longest_run": "Our DFT code, PBE single point (28 atoms, 12 k-points, spin-polarised): 40 s on 4 vCPUs (Intel Xeon)"}, {"method": "PBEsol", "program": "our DFT code", "values": {"volume": 28.03, "a": 6.553, "b": 6.784, "c": 19.108, "β": 112.5}, "minus_measured": {"volume": -0.69, "a": 0.006, "b": -0.144, "c": 0.22, "β": 2.33}, "volume_above_measured_percent": -2.4, "vCPU_hours": 0.36, "longest_run": "Our DFT code, PBEsol single point (28 atoms, 12 k-points, spin-polarised): 41 s on 4 vCPUs (Intel Xeon)"}, {"method": "PBEsol", "program": "VASP 6.6.1", "values": {"volume": 28.12, "a": 6.558, "b": 6.797, "c": 19.131, "β": 112.59}, "minus_measured": {"volume": -0.6, "a": 0.011, "b": -0.131, "c": 0.243, "β": 2.42}, "volume_above_measured_percent": -2.1}, {"method": "revPBE", "program": "our DFT code", "values": {"volume": 34.13, "a": 6.911, "b": 7.415, "c": 20.083, "β": 111.78}, "minus_measured": {"volume": 5.41, "a": 0.364, "b": 0.487, "c": 1.195, "β": 1.61}, "volume_above_measured_percent": 18.8, "vCPU_hours": 0.45, "longest_run": "Our DFT code, revPBE single point (28 atoms, 12 k-points, spin-polarised): 44 s on 4 vCPUs (Intel Xeon)"}, {"method": "RPBE", "program": "our DFT code", "values": {"volume": 35.21, "a": 6.947, "b": 7.576, "c": 20.187, "β": 111.9}, "minus_measured": {"volume": 6.49, "a": 0.4, "b": 0.648, "c": 1.299, "β": 1.73}, "volume_above_measured_percent": 22.6, "vCPU_hours": 0.5, "longest_run": "Our DFT code, RPBE single point (28 atoms, 12 k-points, spin-polarised): 45 s on 4 vCPUs (Intel Xeon)"}], "GGAs with dispersion forces": [{"method": "BEEF-vdW", "program": "VASP 6.6.1", "values": {"volume": 31.54, "a": 6.776, "b": 7.149, "c": 19.544, "β": 111.1}, "minus_measured": {"volume": 2.82, "a": 0.229, "b": 0.221, "c": 0.656, "β": 0.93}, "volume_above_measured_percent": 9.8}, {"method": "optB86b-vdW", "program": "VASP 6.6.1", "values": {"volume": 28.19, "a": 6.552, "b": 6.833, "c": 18.961, "β": 111.59}, "minus_measured": {"volume": -0.53, "a": 0.005, "b": -0.095, "c": 0.073, "β": 1.42}, "volume_above_measured_percent": -1.8}, {"method": "optB88-vdW", "program": "VASP 6.6.1", "values": {"volume": 28.7, "a": 6.607, "b": 6.883, "c": 19.059, "β": 111.97}, "minus_measured": {"volume": -0.02, "a": 0.06, "b": -0.045, "c": 0.171, "β": 1.8}, "volume_above_measured_percent": -0.1}, {"method": "PBE+D3", "program": "our DFT code", "values": {"volume": 28.15, "a": 6.539, "b": 6.8, "c": 19.048, "β": 111.47}, "minus_measured": {"volume": -0.57, "a": -0.008, "b": -0.128, "c": 0.16, "β": 1.3}, "volume_above_measured_percent": -2.0, "vCPU_hours": 0.36, "longest_run": "Our DFT code, PBE+D3 single point (28 atoms, 12 k-points, spin-polarised): 40 s on 4 vCPUs (Intel Xeon)"}, {"method": "rev-vdW-DF2", "program": "VASP 6.6.1", "values": {"volume": 28.4, "a": 6.575, "b": 6.847, "c": 19.033, "β": 111.86}, "minus_measured": {"volume": -0.32, "a": 0.028, "b": -0.081, "c": 0.145, "β": 1.69}, "volume_above_measured_percent": -1.1}, {"method": "revPBE+D3", "program": "our DFT code", "values": {"volume": 27.94, "a": 6.481, "b": 6.765, "c": 19.006, "β": 110.16}, "minus_measured": {"volume": -0.78, "a": -0.066, "b": -0.163, "c": 0.118, "β": -0.01}, "volume_above_measured_percent": -2.7, "vCPU_hours": 0.29, "longest_run": "Our DFT code, revPBE+D3 single point (28 atoms, 12 k-points, spin-polarised): 44 s on 4 vCPUs (Intel Xeon)"}, {"method": "rVV10", "program": "VASP 6.6.1", "values": {"volume": 28.99, "a": 6.657, "b": 6.902, "c": 19.116, "β": 112.47}, "minus_measured": {"volume": 0.27, "a": 0.11, "b": -0.026, "c": 0.228, "β": 2.3}, "volume_above_measured_percent": 0.9}, {"method": "vdW-DF-cx", "program": "VASP 6.6.1", "values": {"volume": 27.85, "a": 6.516, "b": 6.794, "c": 18.922, "β": 111.42}, "minus_measured": {"volume": -0.87, "a": -0.031, "b": -0.134, "c": 0.034, "β": 1.25}, "volume_above_measured_percent": -3.0}, {"method": "vdW-DF2", "program": "VASP 6.6.1", "values": {"volume": 32.16, "a": 6.906, "b": 7.187, "c": 19.695, "β": 112.89}, "minus_measured": {"volume": 3.44, "a": 0.359, "b": 0.259, "c": 0.807, "β": 2.72}, "volume_above_measured_percent": 12.0}, {"method": "vdW-DF3-opt2", "program": "VASP 6.6.1", "values": {"volume": 28.06, "a": 6.554, "b": 6.819, "c": 18.949, "β": 111.91}, "minus_measured": {"volume": -0.66, "a": 0.007, "b": -0.109, "c": 0.061, "β": 1.74}, "volume_above_measured_percent": -2.3}], "meta-GGAs": [{"method": "LAK", "program": "VASP 6.6.1", "values": {"volume": 30.98, "a": 6.795, "b": 7.133, "c": 19.4, "β": 112.69}, "minus_measured": {"volume": 2.26, "a": 0.248, "b": 0.205, "c": 0.512, "β": 2.52}, "volume_above_measured_percent": 7.9}, {"method": "MS2", "program": "VASP 6.6.1", "values": {"volume": 29.26, "a": 6.605, "b": 6.923, "c": 19.339, "β": 112.1}, "minus_measured": {"volume": 0.54, "a": 0.058, "b": -0.005, "c": 0.451, "β": 1.93}, "volume_above_measured_percent": 1.9}, {"method": "revTPSS", "program": "VASP 6.6.1", "values": {"volume": 29.22, "a": 6.597, "b": 6.893, "c": 19.411, "β": 112.05}, "minus_measured": {"volume": 0.5, "a": 0.05, "b": -0.035, "c": 0.523, "β": 1.88}, "volume_above_measured_percent": 1.7}, {"method": "r²SCAN", "program": "our DFT code", "values": {"volume": 29.72, "a": 6.643, "b": 6.975, "c": 19.323, "β": 111.65}, "minus_measured": {"volume": 1.0, "a": 0.096, "b": 0.047, "c": 0.435, "β": 1.48}, "volume_above_measured_percent": 3.5, "vCPU_hours": 0.47, "longest_run": "Our DFT code, r²SCAN single point with band energies (28 atoms, 12 k-points, bands at 26 k-points): 29 s on 16 vCPUs (Intel Xeon)"}, {"method": "r²SCAN", "program": "VASP 6.6.1", "values": {"volume": 29.73, "a": 6.645, "b": 6.979, "c": 19.314, "β": 111.66}, "minus_measured": {"volume": 1.01, "a": 0.098, "b": 0.051, "c": 0.426, "β": 1.49}, "volume_above_measured_percent": 3.5}, {"method": "r²SCAN", "program": "ABINIT 10.8.3", "values": {"volume": 29.86, "a": 6.656, "b": 6.985, "c": 19.363, "β": 111.79}, "minus_measured": {"volume": 1.14, "a": 0.109, "b": 0.057, "c": 0.475, "β": 1.62}, "volume_above_measured_percent": 3.9}, {"method": "r²SCAN+D3", "program": "our DFT code", "values": {"volume": 28.46, "a": 6.556, "b": 6.858, "c": 19.046, "β": 111.48}, "minus_measured": {"volume": -0.26, "a": 0.009, "b": -0.07, "c": 0.158, "β": 1.31}, "volume_above_measured_percent": -0.9, "vCPU_hours": 0.38, "longest_run": "Our DFT code, r²SCAN+D3 relaxation (28 atoms, 12 k-points, 9 steps): 22 s on 16 vCPUs (AMD EPYC)"}, {"method": "r²SCAN+D4", "program": "our DFT code", "values": {"volume": 28.81, "a": 6.58, "b": 6.889, "c": 19.132, "β": 111.54}, "minus_measured": {"volume": 0.09, "a": 0.033, "b": -0.039, "c": 0.244, "β": 1.37}, "volume_above_measured_percent": 0.3, "vCPU_hours": 0.38, "longest_run": "Our DFT code, r²SCAN+D4 relaxation (28 atoms, 12 k-points, 8 steps): 19 s on 16 vCPUs (AMD EPYC)"}, {"method": "r²SCAN+rVV10", "program": "our DFT code", "values": {"volume": 28.3, "a": 6.543, "b": 6.847, "c": 18.995, "β": 111.41}, "minus_measured": {"volume": -0.42, "a": -0.004, "b": -0.081, "c": 0.107, "β": 1.24}, "volume_above_measured_percent": -1.5, "vCPU_hours": 0.37, "longest_run": "Our DFT code, r²SCAN+rVV10 single point with band energies (28 atoms, 12 k-points, bands at 58 k-points): 30 s on 16 vCPUs (AMD EPYC)"}, {"method": "r²SCAN-L", "program": "VASP 6.6.1", "values": {"volume": 29.32, "a": 6.629, "b": 6.943, "c": 19.217, "β": 111.86}, "minus_measured": {"volume": 0.6, "a": 0.082, "b": 0.015, "c": 0.329, "β": 1.69}, "volume_above_measured_percent": 2.1}, {"method": "SCAN", "program": "VASP 6.6.1", "values": {"volume": 29.4, "a": 6.631, "b": 6.949, "c": 19.26, "β": 111.92}, "minus_measured": {"volume": 0.68, "a": 0.084, "b": 0.021, "c": 0.372, "β": 1.75}, "volume_above_measured_percent": 2.4}], "hybrid functionals": [{"method": "B3LYP", "program": "our DFT code", "values": {"volume": 33.81, "a": 6.91, "b": 7.446, "c": 19.926, "β": 112.55}, "minus_measured": {"volume": 5.09, "a": 0.363, "b": 0.518, "c": 1.038, "β": 2.38}, "volume_above_measured_percent": 17.7, "vCPU_hours": 2.4, "longest_run": "Our DFT code, B3LYP relaxation (28 atoms, 9 k-points, 9 steps): 2.0 min on 32 vCPUs (Intel Xeon)"}, {"method": "HSE06", "program": "our DFT code", "values": {"volume": 30.55, "a": 6.703, "b": 7.067, "c": 19.464, "β": 111.91}, "minus_measured": {"volume": 1.83, "a": 0.156, "b": 0.139, "c": 0.576, "β": 1.74}, "volume_above_measured_percent": 6.4, "vCPU_hours": 1.9, "longest_run": "Our DFT code, HSE06 relaxation (28 atoms, 9 k-points, 8 steps): 73 s on 32 vCPUs (AMD EPYC)"}, {"method": "HSE06", "program": "VASP 6.6.1", "values": {"volume": 30.64, "a": 6.715, "b": 7.075, "c": 19.462, "β": 111.89}, "minus_measured": {"volume": 1.92, "a": 0.168, "b": 0.147, "c": 0.574, "β": 1.72}, "volume_above_measured_percent": 6.7}, {"method": "HSE06+D3", "program": "our DFT code", "values": {"volume": 27.13, "a": 6.457, "b": 6.742, "c": 18.725, "β": 111.24}, "minus_measured": {"volume": -1.59, "a": -0.09, "b": -0.186, "c": -0.163, "β": 1.07}, "volume_above_measured_percent": -5.5, "vCPU_hours": 2.8, "longest_run": "Our DFT code, HSE06+D3 relaxation (28 atoms, 9 k-points, 9 steps): 3.6 min on 32 vCPUs (Intel Xeon)"}, {"method": "HSEsol", "program": "our DFT code", "values": {"volume": 28.4, "a": 6.569, "b": 6.844, "c": 19.144, "β": 112.52}, "minus_measured": {"volume": -0.32, "a": 0.022, "b": -0.084, "c": 0.256, "β": 2.35}, "volume_above_measured_percent": -1.1, "vCPU_hours": 7.2, "longest_run": "Our DFT code, HSEsol relaxation (28 atoms, 9 k-points, 10 steps): 9.9 min on 32 vCPUs (AMD EPYC)"}, {"method": "PBE0", "program": "our DFT code", "values": {"volume": 30.49, "a": 6.697, "b": 7.067, "c": 19.449, "β": 111.93}, "minus_measured": {"volume": 1.77, "a": 0.15, "b": 0.139, "c": 0.561, "β": 1.76}, "volume_above_measured_percent": 6.2, "vCPU_hours": 1.6, "longest_run": "Our DFT code, PBE0 relaxation (28 atoms, 9 k-points, 9 steps): 77 s on 32 vCPUs (AMD EPYC)"}, {"method": "r²SCAN0", "program": "our DFT code", "values": {"volume": 29.85, "a": 6.627, "b": 7.035, "c": 19.214, "β": 111.11}, "minus_measured": {"volume": 1.13, "a": 0.08, "b": 0.107, "c": 0.326, "β": 0.94}, "volume_above_measured_percent": 3.9, "vCPU_hours": 1.5, "longest_run": "Our DFT code, r²SCAN0 relaxation (28 atoms, 9 k-points, 7 steps): 58 s on 32 vCPUs (AMD EPYC)"}, {"method": "r²SCANh", "program": "our DFT code", "values": {"volume": 29.8, "a": 6.639, "b": 7.006, "c": 19.267, "β": 111.39}, "minus_measured": {"volume": 1.08, "a": 0.092, "b": 0.078, "c": 0.379, "β": 1.22}, "volume_above_measured_percent": 3.8, "vCPU_hours": 1.7, "longest_run": "Our DFT code, r²SCAN single point with band energies (28 atoms, 12 k-points, bands at 58 k-points): 74 s on 16 vCPUs (AMD EPYC)"}]}, "without_a_value": [{"methods": ["OFR2 in VASP"], "why": "Our set-up doesn't run it."}]}